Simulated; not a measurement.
{"formula": "Na2O2", "space_group": "P-62m", "property": "formation and cohesive energy", "units": {"formation energy": "eV per atom", "cohesive energy": "eV per atom"}, "notes": ["A measured enthalpy of formation is usually for about 298 K, and from the elements in their standard states. It includes zero-point motion and the heat that the compound and its elements take up from 0 K, which a calculated formation energy leaves out.", "The measured volume is a single paper's, mostly at room temperature, and other papers' can differ from it by 1 or 2%.", "The starting structure is a measured one from the Crystallography Open Database, with 12 atoms in the primitive cell.", "A method without structure_from relaxed the crystal itself. Its time sums all of its runs on this crystal, with any search of magnetic orders. A method with structure_from starts from that ground state, whose runs its time leaves out, and so does one with relaxed_again_from, which then relaxes the crystal by its own method. Runs on elements and free atoms, which many crystals share, are mostly left out too. Machines differ, so like runs' times can differ severalfold. K-points are counted before symmetry."], "measured": [{"quantity": "enthalpy of formation", "value": -1.329, "conditions": "at room temperature, taken here to be of the form with space group P-62m", "source": "quoted by Friedrich et al., arXiv:1811.08952, 2018"}, {"quantity": "cohesive energy", "value": 3.18, "conditions": "as an enthalpy, which we made from the first enthalpy of formation above and the elements' measured enthalpies of atomisation at 298 K", "source": "for the elements, Cox et al., CODATA Key Values for Thermodynamics, 1989", "remark": "Vibrations, and the free atoms' spin–orbit coupling, usually put such a value below the cohesive energy that is calculated without them, most of all with light or with heavy elements."}], "calculated": {"learned potentials": [{"method": "MACE-MPA-0 (a learned potential that was trained on PBE), at its own relaxed structure and not DFT's", "program": "UPET 0.3.1; MACE 0.3.16; ASE 3.30", "values": {"formation energy": -1.034}, "minus_measured": {"formation energy": 0.295}, "vCPU_hours": 0.38, "longest_run": "The learned potentials MACE-MPA-0, PET-MAD, PET-OMat and PET-OMATPES, relaxation in each (8 atoms): 48 s on 4 vCPUs (AMD EPYC)", "time_is_shared_with": ["PET-MAD", "PET-OMATPES", "PET-OMat"]}, {"method": "PET-MAD (a learned potential that was trained on r²SCAN), at its own relaxed structure and not DFT's", "program": "UPET 0.3.1; MACE 0.3.16; ASE 3.30", "values": {"formation energy": -1.211}, "minus_measured": {"formation energy": 0.118}, "vCPU_hours": 0.38, "longest_run": "The learned potentials MACE-MPA-0, PET-MAD, PET-OMat and PET-OMATPES, relaxation in each (8 atoms): 48 s on 4 vCPUs (AMD EPYC)", "time_is_shared_with": ["PET-OMATPES", "PET-OMat", "MACE-MPA-0"]}, {"method": "PET-OMat (a learned potential that was trained on PBE), at its own relaxed structure and not DFT's", "program": "UPET 0.3.1; MACE 0.3.16; ASE 3.30", "values": {"formation energy": -1.076}, "minus_measured": {"formation energy": 0.253}, "vCPU_hours": 0.38, "longest_run": "The learned potentials MACE-MPA-0, PET-MAD, PET-OMat and PET-OMATPES, relaxation in each (8 atoms): 48 s on 4 vCPUs (AMD EPYC)", "time_is_shared_with": ["PET-MAD", "PET-OMATPES", "MACE-MPA-0"]}, {"method": "PET-OMATPES (a learned potential that was trained on r²SCAN), at its own relaxed structure and not DFT's", "program": "UPET 0.3.1; MACE 0.3.16; ASE 3.30", "values": {"formation energy": -1.215}, "minus_measured": {"formation energy": 0.114}, "vCPU_hours": 0.38, "longest_run": "The learned potentials MACE-MPA-0, PET-MAD, PET-OMat and PET-OMATPES, relaxation in each (8 atoms): 48 s on 4 vCPUs (AMD EPYC)", "time_is_shared_with": ["PET-MAD", "PET-OMat", "MACE-MPA-0"]}], "the local density approximation": [{"method": "LDA", "program": "our DFT code", "notes": ["Its PAW files were made for PBE, and in tests two programs' LDA formation energies typically differed by 0.01 eV per atom, and by 0.02 in oxides."], "values": {"formation energy": -1.295}, "minus_measured": {"formation energy": 0.034}, "volume_above_measured_percent": -8.2, "vCPU_hours": 0.053, "longest_run": "Our DFT code, LDA single point with band energies (12 atoms, 96 k-points, bands at 69 k-points): 11 s on 4 vCPUs (Intel Xeon)"}], "GGAs": [{"method": "BLYP", "program": "our DFT code", "values": {"formation energy": -1.182}, "minus_measured": {"formation energy": 0.147}, "volume_above_measured_percent": 4.5, "vCPU_hours": 0.052, "longest_run": "Our DFT code, BLYP single point (12 atoms, 80 k-points, spin-polarised): 7 s on 4 vCPUs (Intel Xeon)"}, {"method": "PBE", "program": "VASP 6.6.1", "values": {"formation energy": -1.056}, "minus_measured": {"formation energy": 0.273}, "volume_above_measured_percent": 2.9}, {"method": "PBE", "program": "our DFT code", "values": {"formation energy": -1.054}, "minus_measured": {"formation energy": 0.275}, "volume_above_measured_percent": 2.7, "vCPU_hours": 0.053, "longest_run": "Our DFT code, PBE single point (12 atoms, 80 k-points, spin-polarised): 8 s on 4 vCPUs (Intel Xeon)"}, {"method": "PBEsol", "program": "our DFT code", "values": {"formation energy": -1.086}, "minus_measured": {"formation energy": 0.243}, "volume_above_measured_percent": -1.6, "vCPU_hours": 0.048, "longest_run": "Our DFT code, PBEsol single point (12 atoms, 324 k-points): 9 s on 4 vCPUs (Intel Xeon)"}, {"method": "PBEsol", "program": "VASP 6.6.1", "values": {"formation energy": -1.088}, "minus_measured": {"formation energy": 0.241}, "volume_above_measured_percent": -1.1}, {"method": "revPBE", "program": "our DFT code", "values": {"formation energy": -0.946}, "minus_measured": {"formation energy": 0.383}, "volume_above_measured_percent": 8.3, "vCPU_hours": 0.068, "longest_run": "Our DFT code, revPBE single point with band energies (12 atoms, 80 k-points, bands at 64 k-points): 12 s on 4 vCPUs (Intel Xeon)"}, {"method": "RPBE", "program": "our DFT code", "values": {"formation energy": -0.944}, "minus_measured": {"formation energy": 0.385}, "volume_above_measured_percent": 9.4, "vCPU_hours": 0.071, "longest_run": "Our DFT code, RPBE single point (12 atoms, 288 k-points): 11 s on 4 vCPUs (Intel Xeon)"}], "GGAs with dispersion forces": [{"method": "BEEF-vdW", "program": "VASP 6.6.1", "values": {"formation energy": -1.123}, "minus_measured": {"formation energy": 0.206}, "volume_above_measured_percent": 4.1}, {"method": "optB86b-vdW", "program": "VASP 6.6.1", "values": {"formation energy": -1.209}, "minus_measured": {"formation energy": 0.12}, "volume_above_measured_percent": -0.5}, {"method": "optB88-vdW", "program": "VASP 6.6.1", "values": {"formation energy": -1.292}, "minus_measured": {"formation energy": 0.037}, "volume_above_measured_percent": -0.8}, {"method": "PBE+D3", "program": "our DFT code", "values": {"formation energy": -1.163}, "minus_measured": {"formation energy": 0.166}, "volume_above_measured_percent": -2.2, "vCPU_hours": 0.061, "longest_run": "Our DFT code, PBE+D3 single point with band energies (12 atoms, 80 k-points, bands at 69 k-points): 11 s on 4 vCPUs (Intel Xeon)"}, {"method": "rev-vdW-DF2", "program": "VASP 6.6.1", "values": {"formation energy": -1.193}, "minus_measured": {"formation energy": 0.136}, "volume_above_measured_percent": -0.2}, {"method": "revPBE+D3", "program": "our DFT code", "values": {"formation energy": -1.149}, "minus_measured": {"formation energy": 0.18}, "volume_above_measured_percent": -1.6, "vCPU_hours": 0.052, "longest_run": "Our DFT code, revPBE+D3 single point (12 atoms, 80 k-points, spin-polarised): 9 s on 4 vCPUs (Intel Xeon)"}, {"method": "rVV10", "program": "VASP 6.6.1", "values": {"formation energy": -1.246}, "minus_measured": {"formation energy": 0.083}, "volume_above_measured_percent": -0.1}, {"method": "vdW-DF-cx", "program": "VASP 6.6.1", "values": {"formation energy": -1.138}, "minus_measured": {"formation energy": 0.191}, "volume_above_measured_percent": 1.2}, {"method": "vdW-DF2", "program": "VASP 6.6.1", "values": {"formation energy": -1.38}, "minus_measured": {"formation energy": -0.051}, "volume_above_measured_percent": 2.9}, {"method": "vdW-DF3-opt2", "program": "VASP 6.6.1", "values": {"formation energy": -1.219}, "minus_measured": {"formation energy": 0.11}, "volume_above_measured_percent": -1.4}, {"method": "BEEF-vdW, with its ensemble's spread", "program": "VASP 6.6.1", "relaxed_again_from": "r²SCAN", "uncertainty_of_the_calculation": {"formation energy": 0.22}, "values": {"formation energy": -1.123}, "minus_measured": {"formation energy": 0.206}}], "meta-GGAs": [{"method": "LAK", "program": "VASP 6.6.1", "values": {"formation energy": -1.272}, "minus_measured": {"formation energy": 0.057}, "volume_above_measured_percent": -4.5}, {"method": "MS2", "program": "VASP 6.6.1", "values": {"formation energy": -1.161}, "minus_measured": {"formation energy": 0.168}, "volume_above_measured_percent": -2.5}, {"method": "revTPSS", "program": "VASP 6.6.1", "notes": ["In our tests this functional took one or more elements, which it isn't run on, to energies that seem too low by over 0.1 eV per atom. A compound could do the same."], "values": {"formation energy": -1.072}, "minus_measured": {"formation energy": 0.257}, "volume_above_measured_percent": 0.8}, {"method": "r²SCAN", "program": "our DFT code", "values": {"formation energy": -1.197, "cohesive energy": 3.16}, "minus_measured": {"formation energy": 0.132, "cohesive energy": -0.02}, "volume_above_measured_percent": -2.8, "vCPU_hours": 0.066, "longest_run": "Our DFT code, r²SCAN relaxation (12 atoms, 80 k-points, 7 steps): 13 s on 4 vCPUs (Intel Xeon)"}, {"method": "r²SCAN", "program": "VASP 6.6.1", "values": {"formation energy": -1.219, "cohesive energy": 3.16}, "minus_measured": {"formation energy": 0.11, "cohesive energy": -0.02}, "volume_above_measured_percent": -3.5}, {"method": "r²SCAN", "program": "ABINIT 10.8.3", "notes": ["With this program's PAW files, the formation energies of some oxides, nitrides and fluorides lay 0.04 to 0.07 eV per atom from another program's in tests."], "values": {"formation energy": -1.185}, "minus_measured": {"formation energy": 0.144}, "volume_above_measured_percent": -1.8}, {"method": "r²SCAN+D3", "program": "our DFT code", "values": {"formation energy": -1.254}, "minus_measured": {"formation energy": 0.075}, "volume_above_measured_percent": -4.9, "vCPU_hours": 0.071, "longest_run": "Our DFT code, r²SCAN+D3 single point (12 atoms, 324 k-points): 12 s on 4 vCPUs (Intel Xeon)"}, {"method": "r²SCAN+D4", "program": "our DFT code", "values": {"formation energy": -1.223}, "minus_measured": {"formation energy": 0.106}, "volume_above_measured_percent": -3.5, "vCPU_hours": 0.06, "longest_run": "Our DFT code, r²SCAN+D4 single point (12 atoms, 324 k-points): 12 s on 4 vCPUs (Intel Xeon)"}, {"method": "r²SCAN+rVV10", "program": "our DFT code", "values": {"formation energy": -1.235, "cohesive energy": 3.23}, "minus_measured": {"formation energy": 0.094, "cohesive energy": 0.05}, "volume_above_measured_percent": -4.1, "vCPU_hours": 0.068, "longest_run": "Our DFT code, r²SCAN+rVV10 single point with band energies (12 atoms, 80 k-points, bands at 69 k-points): 15 s on 4 vCPUs (Intel Xeon)"}, {"method": "SCAN", "program": "VASP 6.6.1", "values": {"formation energy": -1.244}, "minus_measured": {"formation energy": 0.085}, "volume_above_measured_percent": -4.5}], "hybrid functionals": [{"method": "B3LYP", "program": "our DFT code", "values": {"formation energy": -1.218}, "minus_measured": {"formation energy": 0.111}, "volume_above_measured_percent": -0.1, "vCPU_hours": 0.27, "longest_run": "Our DFT code, B3LYP relaxation (12 atoms, 45 k-points, 5 steps): 22 s on 16 vCPUs (Intel Xeon)"}, {"method": "HSE06", "program": "our DFT code", "values": {"formation energy": -1.059}, "minus_measured": {"formation energy": 0.27}, "volume_above_measured_percent": -1.5, "vCPU_hours": 0.22, "longest_run": "Our DFT code, HSE06 relaxation (12 atoms, 45 k-points, 5 steps): 21 s on 16 vCPUs (Intel Xeon)"}, {"method": "HSE06", "program": "VASP 6.6.1", "values": {"formation energy": -1.059}, "minus_measured": {"formation energy": 0.27}, "volume_above_measured_percent": -1.0}, {"method": "HSE06+D3", "program": "our DFT code", "values": {"formation energy": -1.198}, "minus_measured": {"formation energy": 0.131}, "volume_above_measured_percent": -7.2, "vCPU_hours": 0.19, "longest_run": "Our DFT code, HSE06+D3 relaxation (12 atoms, 45 k-points, 6 steps): 13 s on 16 vCPUs (AMD EPYC)"}, {"method": "HSEsol", "program": "our DFT code", "values": {"formation energy": -1.103}, "minus_measured": {"formation energy": 0.226}, "volume_above_measured_percent": -4.6, "vCPU_hours": 0.32, "longest_run": "Our DFT code, HSEsol relaxation (12 atoms, 45 k-points, 6 steps): 38 s on 16 vCPUs (AMD EPYC)"}, {"method": "PBE0", "program": "our DFT code", "values": {"formation energy": -1.07}, "minus_measured": {"formation energy": 0.259}, "volume_above_measured_percent": -1.6, "vCPU_hours": 0.25, "longest_run": "Our DFT code, PBE0 relaxation (12 atoms, 45 k-points, 5 steps): 23 s on 16 vCPUs (Intel Xeon)"}, {"method": "r²SCAN0", "program": "our DFT code", "values": {"formation energy": -1.17}, "minus_measured": {"formation energy": 0.159}, "volume_above_measured_percent": -5.0, "vCPU_hours": 0.2, "longest_run": "Our DFT code, r²SCAN0 relaxation (12 atoms, 45 k-points, 5 steps): 15 s on 16 vCPUs (AMD EPYC)"}, {"method": "r²SCANh", "program": "our DFT code", "values": {"formation energy": -1.185}, "minus_measured": {"formation energy": 0.144}, "volume_above_measured_percent": -3.7, "vCPU_hours": 0.2, "longest_run": "Our DFT code, r²SCANh single point with band energies (12 atoms, 80 k-points, bands at 1 k-point): 15 s on 16 vCPUs (Intel Xeon)"}], "the RPA": [{"method": "RPA", "program": "VASP 6.6.1", "structure_from": "r²SCAN", "uncertainty_of_the_calculation": {"formation energy": 0.04, "cohesive energy": 0.05}, "notes": ["The RPA's orbitals, r²SCAN's and not PBEsol's, were chosen here partly because they matched measured energies and volumes slightly better, in tests that may have included this crystal.", "In our tests on seven salts of Na, the RPA's formation energies on r²SCAN's orbitals were lower in VASP than in a second program, by 0.02 to 0.04 eV per atom."], "values": {"formation energy": -1.31, "cohesive energy": 3.04}, "minus_measured": {"formation energy": 0.02, "cohesive energy": -0.14}}], "quantum Monte Carlo and coupled clusters": [{"method": "AFQMC", "program": "Our DFT code; VASP 6.6.1", "structure_from": "r²SCAN", "uncertainty_of_the_calculation": {"cohesive energy": 0.09}, "notes": ["Our DFT code calculated the energy by auxiliary-field quantum Monte Carlo (AFQMC) for the structure that r²SCAN relaxed, in a supercell of 12 atoms at one k-point, with a basis made from PBEsol's orbitals. VASP carried it to the infinite crystal by the random-phase approximation (RPA) on Hartree–Fock orbitals."], "values": {"cohesive energy": 3.16}, "minus_measured": {"cohesive energy": -0.02}}, {"method": "diffusion Monte Carlo", "program": "QMCPACK 4.4.0; Quantum ESPRESSO 7.5", "structure_from": "r²SCAN", "uncertainty_of_the_calculation": {"cohesive energy": 0.07}, "values": {"cohesive energy": 3.1}, "minus_measured": {"cohesive energy": -0.08}, "notes_on_the_results": {"notes": ["This set-up makes bonds among N, O and F atoms too weak, so the cohesive energy of Na₂O₂ may be up to 0.09 eV per atom too low, beyond its error."]}}]}, "without_a_value": [{"methods": ["AM05 in VASP"], "why": "It ran, and gave no value of this that we count. Its report says: Elemental O couldn't be calculated in AM05, so there is no formation energy."}, {"methods": ["r²SCAN-L in VASP"], "why": "Our set-up doesn't run it."}, {"methods": ["OFR2 in VASP"], "why": "Our set-up doesn't run it."}]}